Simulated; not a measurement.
{"formula": "GdPt2", "space_group": "Fd-3m", "property": "formation and cohesive energy", "units": {"formation energy": "eV per atom", "cohesive energy": "eV per atom"}, "notes": ["A measured enthalpy of formation is usually for about 298 K, and from the elements in their standard states. It includes zero-point motion and the heat that the compound and its elements take up from 0 K, which a calculated formation energy leaves out.", "The measured volume is a single paper's, mostly at room temperature, and other papers' can differ from it by 1 or 2%.", "The starting structure is a measured one from the Crystallography Open Database, with 6 atoms in the primitive cell.", "Each ground state has the lowest of a few collinear magnetic orders, which needn't be the real crystal's.", "A method without structure_from relaxed the crystal itself. Its time sums all of its runs on this crystal, with any search of magnetic orders. A method with structure_from starts from that ground state, whose runs its time leaves out, and so does one with relaxed_again_from, which then relaxes the crystal by its own method. Runs on elements and free atoms, which many crystals share, are mostly left out too. Machines differ, so like runs' times can differ severalfold. K-points are counted before symmetry."], "measured": [{"quantity": "enthalpy of formation", "value": -1.036, "conditions": "give or take 0.027, by direct synthesis calorimetry, taken here to be of the form with space group Fd-3m", "source": "Guo and Kleppa, Journal of Alloys and Compounds, 1995"}, {"quantity": "cohesive energy", "value": 6.32, "conditions": "as an enthalpy, which we made from the first enthalpy of formation above and the elements' measured enthalpies of atomisation at 298 K", "source": "for the elements, Li, A Compendium of Geochemistry, 2000, Table I-2, mostly from the NBS tables of 1982", "remark": "Vibrations, and the free atoms' spin–orbit coupling, usually put such a value below the cohesive energy that is calculated without them, most of all with light or with heavy elements."}], "calculated": {"learned potentials": [{"method": "MACE-MPA-0 (a learned potential that was trained on PBE), at its own relaxed structure and not DFT's", "program": "UPET 0.3.1; MACE 0.3.16; ASE 3.30", "values": {"formation energy": -1.103}, "minus_measured": {"formation energy": -0.067}, "vCPU_hours": 0.25, "longest_run": "The learned potentials MACE-MPA-0, PET-MAD, PET-OMat and PET-OMATPES, relaxation in each (1 atom): 28 s on 4 vCPUs (AMD EPYC)", "time_is_shared_with": ["PET-OMATPES", "PET-OMat"]}, {"method": "PET-OMat (a learned potential that was trained on PBE), at its own relaxed structure and not DFT's", "program": "UPET 0.3.1; MACE 0.3.16; ASE 3.30", "values": {"formation energy": -1.109}, "minus_measured": {"formation energy": -0.073}, "vCPU_hours": 0.25, "longest_run": "The learned potentials MACE-MPA-0, PET-MAD, PET-OMat and PET-OMATPES, relaxation in each (1 atom): 28 s on 4 vCPUs (AMD EPYC)", "time_is_shared_with": ["PET-OMATPES", "MACE-MPA-0"]}, {"method": "PET-OMATPES (a learned potential that was trained on r²SCAN), at its own relaxed structure and not DFT's", "program": "UPET 0.3.1; MACE 0.3.16; ASE 3.30", "values": {"formation energy": -1.162}, "minus_measured": {"formation energy": -0.126}, "vCPU_hours": 0.25, "longest_run": "The learned potentials MACE-MPA-0, PET-MAD, PET-OMat and PET-OMATPES, relaxation in each (1 atom): 28 s on 4 vCPUs (AMD EPYC)", "time_is_shared_with": ["PET-OMat", "MACE-MPA-0"]}], "the local density approximation": [{"method": "LDA", "program": "our DFT code", "notes": ["Its formation energy is from hcp Gd (space group P6_3/mmc, antiferromagnetic in LDA, unlike the real metal) and fcc Pt (space group Fm-3m).", "Its PAW files were made for PBE, and in tests two programs' LDA formation energies typically differed by 0.01 eV per atom, and by 0.02 in oxides."], "values": {"formation energy": -1.126}, "minus_measured": {"formation energy": -0.09}, "volume_above_measured_percent": -2.9, "magnetic_order": "antiferromagnetic, undecided", "vCPU_hours": 0.17, "longest_run": "Our DFT code, LDA single point with band energies (6 atoms, 9×9×9 k-mesh, bands at 72 k-points, spin-polarised): 31 s on 4 vCPUs (Intel Xeon)"}], "GGAs": [{"method": "AM05", "program": "VASP 6.6.1", "values": {"formation energy": -1.087}, "minus_measured": {"formation energy": -0.051}, "volume_above_measured_percent": -1.0, "magnetic_order": "ferromagnetic, undecided", "notes_on_the_results": {"notes": ["Its formation energy is from hcp Gd (space group P6_3/mmc, antiferromagnetic in AM05, unlike the real metal) and fcc Pt (space group Fm-3m)."]}}, {"method": "BLYP", "program": "our DFT code", "notes": ["Its formation energy is from hcp Gd (space group P6_3/mmc, antiferromagnetic in BLYP, unlike the real metal) and fcc Pt (space group Fm-3m)."], "values": {"formation energy": -1.145}, "minus_measured": {"formation energy": -0.109}, "volume_above_measured_percent": 9.5, "magnetic_order": "antiferromagnetic, undecided", "vCPU_hours": 0.22, "longest_run": "Our DFT code, BLYP single point with band energies (6 atoms, 9×9×9 k-mesh, bands at 72 k-points, spin-polarised): 35 s on 4 vCPUs (Intel Xeon)"}, {"method": "PBE", "program": "VASP 6.6.1", "notes": ["Its formation energy is from hcp Gd (space group P6_3/mmc, antiferromagnetic in PBE, unlike the real metal) and fcc Pt (space group Fm-3m)."], "values": {"formation energy": -1.093}, "minus_measured": {"formation energy": -0.057}, "volume_above_measured_percent": 3.8, "magnetic_order": "antiferromagnetic, undecided"}, {"method": "PBE", "program": "our DFT code", "notes": ["Its formation energy is from hcp Gd (space group P6_3/mmc, antiferromagnetic in PBE, unlike the real metal) and fcc Pt (space group Fm-3m)."], "values": {"formation energy": -1.093}, "minus_measured": {"formation energy": -0.057}, "volume_above_measured_percent": 3.7, "magnetic_order": "antiferromagnetic, undecided", "vCPU_hours": 0.36, "longest_run": "Our DFT code, PBE single point with band energies (12 atoms, 512 k-points, bands at 98 k-points, spin-polarised): 29 s on 16 vCPUs (Intel Xeon)"}, {"method": "PBEsol", "program": "our DFT code", "notes": ["Its formation energy is from hcp Gd (space group P6_3/mmc, antiferromagnetic in PBEsol, unlike the real metal) and fcc Pt (space group Fm-3m)."], "values": {"formation energy": -1.104}, "minus_measured": {"formation energy": -0.068}, "volume_above_measured_percent": -0.7, "magnetic_order": "antiferromagnetic, undecided", "vCPU_hours": 0.45, "longest_run": "Our DFT code, PBEsol single point with band energies (12 atoms, 512 k-points, bands at 98 k-points, spin-polarised): 41 s on 16 vCPUs (Intel Xeon)"}, {"method": "PBEsol", "program": "VASP 6.6.1", "notes": ["Its formation energy is from hcp Gd (space group P6_3/mmc, antiferromagnetic in PBEsol, unlike the real metal) and fcc Pt (space group Fm-3m)."], "values": {"formation energy": -1.104}, "minus_measured": {"formation energy": -0.068}, "volume_above_measured_percent": -0.7, "magnetic_order": "antiferromagnetic, undecided"}, {"method": "revPBE", "program": "our DFT code", "values": {"formation energy": -1.083}, "minus_measured": {"formation energy": -0.047}, "volume_above_measured_percent": 5.3, "magnetic_order": "antiferromagnetic, undecided", "vCPU_hours": 0.32, "longest_run": "Our DFT code, revPBE single point with band energies (12 atoms, 512 k-points, bands at 98 k-points, spin-polarised): 30 s on 16 vCPUs (Intel Xeon)"}, {"method": "RPBE", "program": "our DFT code", "values": {"formation energy": -1.078}, "minus_measured": {"formation energy": -0.042}, "volume_above_measured_percent": 5.9, "magnetic_order": "antiferromagnetic, undecided", "vCPU_hours": 0.42, "longest_run": "Our DFT code, RPBE single point (12 atoms, 216 k-points, spin-polarised, light settings): 31 s on 4 vCPUs (Intel Xeon)"}], "GGAs with dispersion forces": [{"method": "BEEF-vdW", "program": "VASP 6.6.1", "values": {"formation energy": -1.067}, "minus_measured": {"formation energy": -0.031}, "volume_above_measured_percent": 5.9, "magnetic_order": "antiferromagnetic, undecided", "notes_on_the_results": {"notes": ["Its formation energy is from hcp Gd (space group P6_3/mmc, antiferromagnetic in BEEF-vdW, unlike the real metal) and fcc Pt (space group Fm-3m, ferromagnetic in BEEF-vdW, unlike the real metal)."]}}, {"method": "optB86b-vdW", "program": "VASP 6.6.1", "values": {"formation energy": -1.112}, "minus_measured": {"formation energy": -0.076}, "volume_above_measured_percent": 1.6, "magnetic_order": "antiferromagnetic, undecided", "notes_on_the_results": {"notes": ["Its formation energy is from hcp Gd (space group P6_3/mmc, antiferromagnetic in optB86b-vdW, unlike the real metal) and fcc Pt (space group Fm-3m)."]}}, {"method": "optB88-vdW", "program": "VASP 6.6.1", "values": {"formation energy": -1.133}, "minus_measured": {"formation energy": -0.097}, "volume_above_measured_percent": 3.6, "magnetic_order": "antiferromagnetic, undecided", "notes_on_the_results": {"notes": ["Its formation energy is from hcp Gd (space group P6_3/mmc, antiferromagnetic in optB88-vdW, unlike the real metal) and fcc Pt (space group Fm-3m)."]}}, {"method": "PBE+D3", "program": "our DFT code", "values": {"formation energy": -1.101}, "minus_measured": {"formation energy": -0.065}, "volume_above_measured_percent": 0.0, "magnetic_order": "antiferromagnetic, undecided", "vCPU_hours": 0.27, "longest_run": "Our DFT code, PBE+D3 single point (12 atoms, 216 k-points, spin-polarised, light settings): 28 s on 4 vCPUs (Intel Xeon)", "notes_on_the_results": {"notes": ["Its formation energy is from hcp Gd (space group P6_3/mmc, antiferromagnetic in PBE+D3, unlike the real metal) and fcc Pt (space group Fm-3m)."]}}, {"method": "rev-vdW-DF2", "program": "VASP 6.6.1", "values": {"formation energy": -1.109}, "minus_measured": {"formation energy": -0.073}, "volume_above_measured_percent": 1.8, "magnetic_order": "antiferromagnetic, undecided", "notes_on_the_results": {"notes": ["Its formation energy is from hcp Gd (space group P6_3/mmc, antiferromagnetic in rev-vdW-DF2, unlike the real metal) and fcc Pt (space group Fm-3m)."]}}, {"method": "revPBE+D3", "program": "our DFT code", "values": {"formation energy": -1.088}, "minus_measured": {"formation energy": -0.052}, "volume_above_measured_percent": -1.6, "magnetic_order": "antiferromagnetic, undecided", "vCPU_hours": 0.23, "longest_run": "Our DFT code, revPBE+D3 single point (12 atoms, 216 k-points, spin-polarised, light settings): 17 s on 4 vCPUs (AMD EPYC)", "notes_on_the_results": {"notes": ["Its formation energy is from hcp Gd (space group P6_3/mmc, antiferromagnetic in revPBE+D3, unlike the real metal) and fcc Pt (space group Fm-3m)."]}}, {"method": "rVV10", "program": "VASP 6.6.1", "values": {"formation energy": -1.083}, "minus_measured": {"formation energy": -0.047}, "volume_above_measured_percent": 6.5, "magnetic_order": "antiferromagnetic, undecided", "notes_on_the_results": {"notes": ["Its formation energy is from hcp Gd (space group P6_3/mmc, antiferromagnetic in rVV10, unlike the real metal) and fcc Pt (space group Fm-3m)."]}}, {"method": "vdW-DF-cx", "program": "VASP 6.6.1", "values": {"formation energy": -1.108}, "minus_measured": {"formation energy": -0.072}, "volume_above_measured_percent": 0.0, "magnetic_order": "antiferromagnetic, undecided", "notes_on_the_results": {"notes": ["Its formation energy is from hcp Gd (space group P6_3/mmc, antiferromagnetic in vdW-DF-cx, unlike the real metal) and fcc Pt (space group Fm-3m)."]}}, {"method": "vdW-DF2", "program": "VASP 6.6.1", "values": {"formation energy": -1.113}, "minus_measured": {"formation energy": -0.077}, "volume_above_measured_percent": 13.8, "magnetic_order": "antiferromagnetic, undecided", "notes_on_the_results": {"notes": ["Its formation energy is from hcp Gd (space group P6_3/mmc, antiferromagnetic in vdW-DF2, unlike the real metal) and fcc Pt (space group Fm-3m)."]}}, {"method": "vdW-DF3-opt2", "program": "VASP 6.6.1", "values": {"formation energy": -1.11}, "minus_measured": {"formation energy": -0.074}, "volume_above_measured_percent": 1.6, "magnetic_order": "antiferromagnetic, undecided", "notes_on_the_results": {"notes": ["Its formation energy is from hcp Gd (space group P6_3/mmc, antiferromagnetic in vdW-DF3-opt2, unlike the real metal) and fcc Pt (space group Fm-3m)."]}}, {"method": "BEEF-vdW, with its ensemble's spread", "program": "VASP 6.6.1", "relaxed_again_from": "r²SCAN", "magnetic_order_of_its_ground_state": "ferromagnetic, undecided", "uncertainty_of_the_calculation": {"formation energy": 0.09}, "values": {"formation energy": -1.067}, "minus_measured": {"formation energy": -0.031}}], "meta-GGAs": [{"method": "LAK", "program": "VASP 6.6.1", "values": {"formation energy": -1.069}, "minus_measured": {"formation energy": -0.033}, "volume_above_measured_percent": 5.9, "magnetic_order": "ferromagnetic", "notes_on_the_results": {"notes": ["Its formation energy is from ferromagnetic hcp Gd (space group P6_3/mmc) and fcc Pt (space group Fm-3m, ferromagnetic in LAK, unlike the real metal)."]}}, {"method": "r²SCAN", "program": "our DFT code", "values": {"formation energy": -1.144, "cohesive energy": 6.27}, "minus_measured": {"formation energy": -0.108, "cohesive energy": -0.05}, "volume_above_measured_percent": 1.7, "magnetic_order": "ferromagnetic, undecided", "vCPU_hours": 0.33, "longest_run": "Our DFT code, r²SCAN single point with band energies (6 atoms, 1,024 k-points, bands at 72 k-points, spin-polarised): 29 s on 4 vCPUs (Intel Xeon)"}, {"method": "r²SCAN", "program": "VASP 6.6.1", "values": {"formation energy": -1.148, "cohesive energy": 6.26}, "minus_measured": {"formation energy": -0.112, "cohesive energy": -0.06}, "volume_above_measured_percent": 1.6, "magnetic_order": "ferromagnetic, undecided"}, {"method": "r²SCAN", "program": "ABINIT 10.8.3", "values": {"formation energy": -1.131}, "minus_measured": {"formation energy": -0.095}, "volume_above_measured_percent": 2.5, "magnetic_order": "ferromagnetic, undecided"}, {"method": "r²SCAN+D3", "program": "our DFT code", "values": {"formation energy": -1.153}, "minus_measured": {"formation energy": -0.117}, "volume_above_measured_percent": 0.1, "magnetic_order": "ferromagnetic, undecided", "vCPU_hours": 0.38, "longest_run": "Our DFT code, r²SCAN+D3 single point with band energies (6 atoms, 1,024 k-points, bands at 72 k-points, spin-polarised): 30 s on 4 vCPUs (Intel Xeon)"}, {"method": "r²SCAN+D4", "program": "our DFT code", "values": {"formation energy": -1.144}, "minus_measured": {"formation energy": -0.108}, "volume_above_measured_percent": 0.8, "magnetic_order": "ferromagnetic, undecided", "vCPU_hours": 0.33, "longest_run": "Our DFT code, r²SCAN+D4 single point with band energies (6 atoms, 1,024 k-points, bands at 72 k-points, spin-polarised): 29 s on 4 vCPUs (Intel Xeon)"}, {"method": "r²SCAN+rVV10", "program": "our DFT code", "values": {"formation energy": -1.142, "cohesive energy": 6.65}, "minus_measured": {"formation energy": -0.106, "cohesive energy": 0.33}, "volume_above_measured_percent": 0.4, "magnetic_order": "ferromagnetic, undecided", "vCPU_hours": 0.45, "longest_run": "Our DFT code, r²SCAN+rVV10 single point (12 atoms, 512 k-points, spin-polarised): 31 s on 16 vCPUs (Intel Xeon)"}, {"method": "r²SCAN+rVV10, corrected for spin–orbit coupling", "program": "our DFT code", "structure_from": "r²SCAN+rVV10", "spin_orbit_shift_from": {"formation energy": "r²SCAN+rVV10+SOC in our DFT code"}, "values": {"formation energy": -1.128}, "minus_measured": {"formation energy": -0.092}, "vCPU_hours": 0.63, "longest_run": "Our DFT code, r²SCAN+rVV10+SOC single point with density of states (6 atoms, 6×6×6 k-mesh, 12×12×12 k-mesh for the density of states): 2.4 min on 16 vCPUs (Intel Xeon)"}, {"method": "r²SCAN, corrected for spin–orbit coupling", "program": "our DFT code", "structure_from": "r²SCAN", "spin_orbit_shift_from": {"formation energy": "r²SCAN+SOC in our DFT code"}, "values": {"formation energy": -1.13}, "minus_measured": {"formation energy": -0.094}, "vCPU_hours": 0.27, "longest_run": "Our DFT code, r²SCAN+SOC single point with density of states (6 atoms, 6×6×6 k-mesh, 12×12×12 k-mesh for the density of states): 60 s on 16 vCPUs (AMD EPYC)"}], "hybrid functionals": [{"method": "B3LYP", "program": "our DFT code", "values": {"formation energy": -1.227}, "minus_measured": {"formation energy": -0.191}, "volume_above_measured_percent": 6.5, "magnetic_order": "antiferromagnetic, undecided", "vCPU_hours": 7.3, "longest_run": "Our DFT code, B3LYP relaxation (12 atoms, 64 k-points, spin-polarised, 6 steps): 11 min on 16 vCPUs (AMD EPYC)", "notes_on_the_results": {"notes": ["Its formation energy is from ferromagnetic hcp Gd (space group P6_3/mmc) and fcc Pt (space group Fm-3m, ferromagnetic in the lowest state that our search found in B3LYP, unlike the real metal)."]}}, {"method": "HSE06", "program": "our DFT code", "values": {"formation energy": -1.164}, "minus_measured": {"formation energy": -0.128}, "volume_above_measured_percent": 1.6, "magnetic_order": "antiferromagnetic, undecided", "vCPU_hours": 6.6, "longest_run": "Our DFT code, HSE06 relaxation (12 atoms, 64 k-points, spin-polarised, 5 steps): 13 min on 16 vCPUs (Intel Xeon)", "notes_on_the_results": {"notes": ["Its formation energy is from ferromagnetic hcp Gd (space group P6_3/mmc) and fcc Pt (space group Fm-3m, ferromagnetic in the lowest state that our search found in HSE06, unlike the real metal; the moments lower it by about 40 meV per atom)."]}}, {"method": "HSE06+D3", "program": "our DFT code", "values": {"formation energy": -1.215}, "minus_measured": {"formation energy": -0.179}, "volume_above_measured_percent": -3.2, "magnetic_order": "antiferromagnetic, undecided", "vCPU_hours": 5.0, "longest_run": "Our DFT code, HSE06+D3 relaxation (12 atoms, 64 k-points, spin-polarised, 5 steps): 7.4 min on 16 vCPUs (AMD EPYC)", "notes_on_the_results": {"notes": ["Its formation energy is from ferromagnetic hcp Gd (space group P6_3/mmc) and fcc Pt (space group Fm-3m, ferromagnetic in the lowest state that our search found in HSE06+D3, unlike the real metal; the moments lower it by about 40 meV per atom)."]}}, {"method": "HSEsol", "program": "our DFT code", "values": {"formation energy": -1.187}, "minus_measured": {"formation energy": -0.151}, "volume_above_measured_percent": -1.0, "magnetic_order": "antiferromagnetic, undecided", "vCPU_hours": 6.4, "longest_run": "Our DFT code, HSEsol relaxation (12 atoms, 64 k-points, spin-polarised, 5 steps): 15 min on 16 vCPUs (Intel Xeon)", "notes_on_the_results": {"notes": ["Its formation energy is from ferromagnetic hcp Gd (space group P6_3/mmc) and fcc Pt (space group Fm-3m, ferromagnetic in the lowest state that our search found in HSEsol, unlike the real metal)."]}}, {"method": "PBE0", "program": "our DFT code", "values": {"formation energy": -1.177}, "minus_measured": {"formation energy": -0.141}, "volume_above_measured_percent": 1.8, "magnetic_order": "antiferromagnetic, undecided", "vCPU_hours": 5.5, "longest_run": "Our DFT code, PBE0 relaxation (12 atoms, 64 k-points, spin-polarised, 5 steps): 9.2 min on 16 vCPUs (AMD EPYC)", "notes_on_the_results": {"notes": ["Its formation energy is from ferromagnetic hcp Gd (space group P6_3/mmc) and fcc Pt (space group Fm-3m, ferromagnetic in the lowest state that our search found in PBE0, unlike the real metal)."]}}, {"method": "r²SCANh", "program": "our DFT code", "values": {"formation energy": -1.176}, "minus_measured": {"formation energy": -0.14}, "volume_above_measured_percent": 1.2, "magnetic_order": "ferromagnetic, undecided", "vCPU_hours": 4.4, "longest_run": "Our DFT code, r²SCANh relaxation (12 atoms, 64 k-points, spin-polarised, 5 steps): 7.8 min on 16 vCPUs (AMD EPYC)", "notes_on_the_results": {"notes": ["Its formation energy is from ferromagnetic hcp Gd (space group P6_3/mmc) and fcc Pt (space group Fm-3m, ferromagnetic in the lowest state that our search found in r²SCANh, unlike the real metal)."]}}, {"method": "HSE06, corrected for spin–orbit coupling", "program": "our DFT code", "structure_from": "HSE06", "spin_orbit_shift_from": {"formation energy": "r²SCAN+SOC in our DFT code"}, "values": {"formation energy": -1.149}, "minus_measured": {"formation energy": -0.113}, "vCPU_hours": 4.0, "longest_run": "Our DFT code, r²SCAN+SOC single point with density of states (12 atoms, 108 k-points, 864-point k-mesh for the density of states): 15 min on 16 vCPUs (Intel Xeon)", "notes_on_the_results": {"notes": ["Its formation energy is from ferromagnetic hcp Gd (space group P6_3/mmc) and fcc Pt (space group Fm-3m, ferromagnetic in the lowest state that our search found in HSE06, unlike the real metal; the moments lower it by about 40 meV per atom)."]}}], "the RPA": [{"method": "RPA", "program": "VASP 6.6.1", "structure_from": "r²SCAN", "magnetic_order_of_its_ground_state": "ferromagnetic, undecided", "uncertainty_of_the_calculation": {"formation energy": 0.05}, "notes": ["In our two tests on magnetic alloys the RPA was no surer than r²SCAN: both came within 0.02 eV per atom of CoPt's measured formation enthalpy, and bound FePt about 0.1 too strongly.", "The RPA's orbitals, r²SCAN's and not PBEsol's, were chosen here partly because they matched measured energies and volumes slightly better, in tests that may have included this crystal."], "values": {"formation energy": -1.1}, "minus_measured": {"formation energy": -0.06}}]}, "without_a_value": [{"methods": ["SCAN in VASP"], "why": "Our set-up doesn't run it."}, {"methods": ["revTPSS in VASP"], "why": "Our set-up doesn't run it."}, {"methods": ["MS2 in VASP"], "why": "Our set-up doesn't run it."}, {"methods": ["r²SCAN-L in VASP"], "why": "Our set-up doesn't run it."}, {"methods": ["OFR2 in VASP"], "why": "Our set-up doesn't run it."}, {"methods": ["AFQMC on cohesion, on r²SCAN in our DFT code"], "why": "Our set-up doesn't run it: AFQMC isn't set up for Gd, for want of an atomic dataset with which its Hartree–Fock and RPA parts are known to be sound."}, {"methods": ["diffusion Monte Carlo on cohesion, on r²SCAN in our DFT code"], "why": "Our set-up doesn't run it: This tool has no energy for a free atom of Gd."}]}